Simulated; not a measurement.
{"formula": "CeSi", "space_group": "Pnma", "property": "magnetic order and moments", "units": {}, "notes": ["A real order can be non-collinear, or repeat over a longer distance than any of the few arrangements that are calculated.", "A calculated order is given here only by its sort, so an antiferromagnetic one may have another pattern than the measured one.", "The measured volume is a single paper's, mostly at room temperature, and other papers' can differ from it by 1 or 2%.", "The starting structure is a measured one from the Crystallography Open Database, with 8 atoms in the primitive cell.", "Each ground state has the lowest of a few collinear magnetic orders, which needn't be the real crystal's.", "A method without structure_from relaxed the crystal itself. Its time sums all of its runs on this crystal, with any search of magnetic orders. A method with structure_from starts from that ground state, whose runs its time leaves out, and so does one with relaxed_again_from, which then relaxes the crystal by its own method. Runs on elements and free atoms, which many crystals share, are mostly left out too. Machines differ, so like runs' times can differ severalfold. K-points are counted before symmetry."], "measured": [{"quantity": "magnetic order", "value": "antiferromagnetic", "conditions": "in a commensurate pattern, at low temperature", "source": "quoted by Dorsch et al., Inorganic Chemistry, 2026"}], "calculated": {"the local density approximation": [{"method": "LDA, among collinear orders", "program": "our DFT code", "qualified_as": {"magnetic order": "undecided"}, "values": {"magnetic order": "ferromagnetic"}, "volume_above_measured_percent": -10.9, "vCPU_hours": 3.0, "longest_run": "Our DFT code, LDA single point (8 atoms, 200 k-points, spin-polarised, light settings): 3.4 min on 4 vCPUs (Intel Xeon)"}], "GGAs": [{"method": "AM05, among collinear orders", "program": "VASP 6.6.1", "qualified_as": {"magnetic order": "undecided"}, "values": {"magnetic order": "ferromagnetic"}, "volume_above_measured_percent": -8.9}, {"method": "BLYP, among collinear orders", "program": "our DFT code", "qualified_as": {"magnetic order": "undecided"}, "values": {"magnetic order": "ferromagnetic"}, "volume_above_measured_percent": 2.3, "vCPU_hours": 2.8, "longest_run": "Our DFT code, BLYP single point (8 atoms, 432 k-points, spin-polarised): 2.0 min on 4 vCPUs (AMD EPYC)"}, {"method": "PBE, among collinear orders", "program": "VASP 6.6.1", "qualified_as": {"magnetic order": "undecided"}, "values": {"magnetic order": "ferromagnetic"}, "volume_above_measured_percent": -4.3}, {"method": "PBE, among collinear orders", "program": "our DFT code", "qualified_as": {"magnetic order": "undecided"}, "values": {"magnetic order": "ferromagnetic"}, "volume_above_measured_percent": -4.5, "vCPU_hours": 4.2, "longest_run": "Our DFT code, PBE single point (8 atoms, 200 k-points, spin-polarised, light settings): 8.4 min on 4 vCPUs (Intel Xeon)"}, {"method": "PBEsol, among collinear orders", "program": "our DFT code", "qualified_as": {"magnetic order": "undecided"}, "values": {"magnetic order": "ferromagnetic"}, "volume_above_measured_percent": -8.7, "vCPU_hours": 4.4, "longest_run": "Our DFT code, PBEsol single point (8 atoms, 200 k-points, spin-polarised, light settings): 3.7 min on 4 vCPUs (Intel Xeon)"}, {"method": "PBEsol, among collinear orders", "program": "VASP 6.6.1", "qualified_as": {"magnetic order": "undecided"}, "values": {"magnetic order": "ferromagnetic"}, "volume_above_measured_percent": -8.5}, {"method": "revPBE, among collinear orders", "program": "our DFT code", "values": {"magnetic order": "ferromagnetic"}, "volume_above_measured_percent": -2.6, "vCPU_hours": 4.2, "longest_run": "Our DFT code, revPBE relaxation (16 atoms, 216 k-points, spin-polarised, 4 steps): 5.6 min on 16 vCPUs (Intel Xeon)"}, {"method": "RPBE, among collinear orders", "program": "our DFT code", "values": {"magnetic order": "ferromagnetic"}, "volume_above_measured_percent": -1.8, "vCPU_hours": 3.6, "longest_run": "Our DFT code, RPBE relaxation (16 atoms, 216 k-points, spin-polarised, 4 steps): 3.9 min on 16 vCPUs (AMD EPYC)"}], "GGAs with dispersion forces": [{"method": "BEEF-vdW, among collinear orders", "program": "VASP 6.6.1", "values": {"magnetic order": "ferromagnetic"}, "volume_above_measured_percent": -2.2}, {"method": "optB86b-vdW, among collinear orders", "program": "VASP 6.6.1", "qualified_as": {"magnetic order": "undecided"}, "values": {"magnetic order": "ferromagnetic"}, "volume_above_measured_percent": -5.8}, {"method": "optB88-vdW, among collinear orders", "program": "VASP 6.6.1", "qualified_as": {"magnetic order": "undecided"}, "values": {"magnetic order": "ferromagnetic"}, "volume_above_measured_percent": -3.4}, {"method": "PBE+D3, among collinear orders", "program": "our DFT code", "qualified_as": {"magnetic order": "undecided"}, "values": {"magnetic order": "ferromagnetic"}, "volume_above_measured_percent": -8.6, "vCPU_hours": 3.0, "longest_run": "Our DFT code, PBE+D3 single point (8 atoms, 200 k-points, spin-polarised, light settings): 7.2 min on 4 vCPUs (Intel Xeon)"}, {"method": "rev-vdW-DF2, among collinear orders", "program": "VASP 6.6.1", "qualified_as": {"magnetic order": "undecided"}, "values": {"magnetic order": "ferromagnetic"}, "volume_above_measured_percent": -5.6}, {"method": "revPBE+D3, among collinear orders", "program": "our DFT code", "qualified_as": {"magnetic order": "undecided"}, "values": {"magnetic order": "ferromagnetic"}, "volume_above_measured_percent": -10.1, "vCPU_hours": 3.2, "longest_run": "Our DFT code, revPBE+D3 single point (16 atoms, 240 k-points, spin-polarised): 2.7 min on 16 vCPUs (Intel Xeon)"}, {"method": "rVV10, among collinear orders", "program": "VASP 6.6.1", "qualified_as": {"magnetic order": "undecided"}, "values": {"magnetic order": "ferromagnetic"}, "volume_above_measured_percent": -2.2}, {"method": "vdW-DF-cx, among collinear orders", "program": "VASP 6.6.1", "qualified_as": {"magnetic order": "undecided"}, "values": {"magnetic order": "ferromagnetic"}, "volume_above_measured_percent": -7.2}, {"method": "vdW-DF2, among collinear orders", "program": "VASP 6.6.1", "qualified_as": {"magnetic order": "undecided"}, "values": {"magnetic order": "ferromagnetic"}, "volume_above_measured_percent": 5.6, "notes_on_the_results": {"notes": ["The list has an opposed order 18.5 meV per Ce below parallel spins, and no final run has, so they probably reached different fillings of the orbitals.", "The order is in doubt, and the difference isn't counted as a coupling of the spins."]}}, {"method": "vdW-DF3-opt2, among collinear orders", "program": "VASP 6.6.1", "qualified_as": {"magnetic order": "undecided"}, "values": {"magnetic order": "ferromagnetic"}, "volume_above_measured_percent": -6.1}], "meta-GGAs": [{"method": "MS2, among collinear orders", "program": "VASP 6.6.1", "qualified_as": {"magnetic order": "undecided"}, "notes": ["In our tests on magnetic metals, MS2's runs in VASP on one structure settled in states up to 0.17 eV per atom apart."], "caution": "Some of these results are doubtful; see the notes after them.", "values": {"magnetic order": "antiferromagnetic"}, "volume_above_measured_percent": -2.7, "notes_on_the_results": {"notes": ["An earlier run with moments ended about 33 meV per atom below this state, in a state of the electrons that the final runs didn't find again. So the energy here is probably too high by about that, and the differences between the orders are in doubt and aren't counted as couplings."]}}, {"method": "revTPSS, among collinear orders", "program": "VASP 6.6.1", "qualified_as": {"magnetic order": "undecided"}, "values": {"magnetic order": "ferromagnetic"}, "volume_above_measured_percent": -6.9}, {"method": "r²SCAN+D3, among collinear orders", "program": "our DFT code", "qualified_as": {"magnetic order": "undecided"}, "values": {"magnetic order": "ferromagnetic"}, "volume_above_measured_percent": -1.9, "vCPU_hours": 24, "longest_run": "Our DFT code, r²SCAN+D3 single point (16 atoms, 96 k-points, spin-polarised, light settings): 19 min on 16 vCPUs (Intel Xeon)"}, {"method": "r²SCAN+D4, among collinear orders", "program": "our DFT code", "qualified_as": {"magnetic order": "undecided"}, "values": {"magnetic order": "antiferromagnetic"}, "volume_above_measured_percent": -1.0, "vCPU_hours": 46, "longest_run": "Our DFT code, r²SCAN+D4 single point (32 atoms, 56 k-points, spin-polarised, light settings): 27 min on 16 vCPUs (Intel Xeon)"}, {"method": "r²SCAN+rVV10, among collinear orders", "program": "our DFT code", "qualified_as": {"magnetic order": "undecided"}, "values": {"magnetic order": "antiferromagnetic"}, "volume_above_measured_percent": -1.2, "vCPU_hours": 35, "longest_run": "Our DFT code, r²SCAN+rVV10 single point (32 atoms, 56 k-points, spin-polarised, light settings): 28 min on 16 vCPUs (Intel Xeon)"}, {"method": "r²SCAN, among collinear orders", "program": "our DFT code", "qualified_as": {"magnetic order": "undecided"}, "values": {"magnetic order": "ferromagnetic"}, "volume_above_measured_percent": 0.1, "vCPU_hours": 51, "longest_run": "Our DFT code, r²SCAN relaxation (16 atoms, 216 k-points, spin-polarised, 7 steps): 36 min on 32 vCPUs (AMD EPYC)"}, {"method": "SCAN, among collinear orders", "program": "VASP 6.6.1", "qualified_as": {"magnetic order": "undecided"}, "values": {"magnetic order": "ferromagnetic"}, "volume_above_measured_percent": -3.0}], "hybrid functionals": [{"method": "HSE06+D3, among a few collinear orders from r²SCAN's search", "program": "our DFT code", "qualified_as": {"magnetic order": "its energy against the other sort of order wasn't established"}, "values": {"magnetic order": "ferromagnetic"}, "volume_above_measured_percent": -4.2, "vCPU_hours": 192, "longest_run": "Our DFT code, HSE06+D3 relaxation (16 atoms, 63 k-points, spin-polarised, 6 steps): 2.6 h on 32 vCPUs (Intel Xeon)"}, {"method": "HSE06, among a few collinear orders from r²SCAN's search", "program": "our DFT code", "qualified_as": {"magnetic order": "its energy against the other sort of order wasn't established"}, "values": {"magnetic order": "ferromagnetic"}, "volume_above_measured_percent": 1.0, "vCPU_hours": 121, "longest_run": "Our DFT code, HSE06 single point (16 atoms, 63 k-points, spin-polarised): 46 min on 32 vCPUs (AMD EPYC)"}, {"method": "r²SCAN0, among a few collinear orders from r²SCAN's search", "program": "our DFT code", "qualified_as": {"magnetic order": "its energy against the other sort of order wasn't established"}, "values": {"magnetic order": "ferromagnetic"}, "volume_above_measured_percent": 1.8, "vCPU_hours": 178, "longest_run": "Our DFT code, r²SCAN0 single point (16 atoms, 63 k-points, spin-polarised): 2.5 h on 32 vCPUs (AMD EPYC)"}]}, "without_a_value": [{"methods": ["HSEsol in our DFT code", "PBE0 in our DFT code", "B3LYP in our DFT code", "r²SCANh in our DFT code", "LAK in VASP", "r²SCAN in VASP", "r²SCAN-L in VASP", "OFR2 in VASP"], "why": "It gave no result. The electrons did not reach self-consistency."}, {"methods": ["r²SCAN in ABINIT"], "why": "Our set-up doesn't run it."}]}